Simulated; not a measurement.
{"formula": "CrOCl", "space_group": "Pmmn", "property": "magnetic order and moments", "units": {}, "notes": ["A real order can be non-collinear, or repeat over a longer distance than any of the few arrangements that are calculated.", "A calculated order is given here only by its sort, so an antiferromagnetic one may have another pattern than the measured one.", "The starting structure is a calculated one from the Materials Project, with 6 atoms in the primitive cell.", "The ground states with a U are in r²SCAN+U+rVV10 (U = 1 eV on Cr) and PBE+U (U = 2.8 eV on Cr).", "Each ground state has the lowest of a few collinear magnetic orders, which needn't be the real crystal's.", "A method without structure_from relaxed the crystal itself. Its time sums all of its runs on this crystal, with any search of magnetic orders. A method with structure_from starts from that ground state, whose runs its time leaves out, and so does one with relaxed_again_from, which then relaxes the crystal by its own method. Runs on elements and free atoms, which many crystals share, are mostly left out too. Machines differ, so like runs' times can differ severalfold. K-points are counted before symmetry."], "caution": "Some of these results are doubtful; see the notes after them.", "measured": [{"quantity": "magnetic order", "value": "antiferromagnetic", "conditions": "in a stripy up-up-down-down pattern, by neutron scattering", "source": "quoted by Gu et al., Nature Communications, 2023"}], "calculated": {"the local density approximation": [{"method": "LDA, among collinear orders", "program": "our DFT code", "values": {"magnetic order": "antiferromagnetic"}, "vCPU_hours": 0.34, "longest_run": "Our DFT code, LDA relaxation (12 atoms, 108 k-points, spin-polarised, 8 steps): 13 s on 16 vCPUs (AMD EPYC)"}], "GGAs": [{"method": "BLYP, among collinear orders", "program": "our DFT code", "caution": "Some of these results are doubtful; see the notes after them.", "values": {"magnetic order": "antiferromagnetic"}, "vCPU_hours": 0.91, "longest_run": "Our DFT code, BLYP relaxation (6 atoms, 180 k-points, spin-polarised, 27 steps): 63 s on 4 vCPUs (AMD EPYC)", "notes_on_the_results": {"notes": ["By our own fit to the orders' energies, the couplings compete. So a non-collinear order, which this search leaves out, may be lower on the undistorted crystal, although this order's distortion can make up for that."]}}, {"method": "PBE, among collinear orders", "program": "VASP 6.6.1", "caution": "Some of these results are doubtful; see the notes after them.", "values": {"magnetic order": "antiferromagnetic"}, "notes_on_the_results": {"notes": ["By our own fit to the orders' energies, the couplings compete. So a non-collinear order, which this search leaves out, may be lower."]}}, {"method": "PBE, among collinear orders", "program": "our DFT code", "values": {"magnetic order": "antiferromagnetic"}, "vCPU_hours": 0.47, "longest_run": "Our DFT code, PBE relaxation (24 atoms, 48 k-points, spin-polarised, 6 steps): 14 s on 16 vCPUs (AMD EPYC)"}, {"method": "PBEsol, among collinear orders", "program": "our DFT code", "values": {"magnetic order": "antiferromagnetic"}, "vCPU_hours": 0.32, "longest_run": "Our DFT code, PBEsol single point with band energies (12 atoms, 180 k-points, bands at 35 k-points, spin-polarised): 20 s on 16 vCPUs (AMD EPYC)"}, {"method": "PBEsol, among collinear orders", "program": "VASP 6.6.1", "values": {"magnetic order": "antiferromagnetic"}}, {"method": "revPBE, among collinear orders", "program": "our DFT code", "qualified_as": {"magnetic order": "undecided"}, "caution": "Some of these results are doubtful; see the notes after them.", "values": {"magnetic order": "ferromagnetic"}, "vCPU_hours": 0.28, "longest_run": "Our DFT code, revPBE relaxation (6 atoms, 180 k-points, spin-polarised, 11 steps): 21 s on 4 vCPUs (AMD EPYC)", "notes_on_the_results": {"notes": ["By our own fit to the orders' energies, the couplings compete. So a non-collinear order, which this search leaves out, may be lower."]}}, {"method": "RPBE, among collinear orders", "program": "our DFT code", "qualified_as": {"magnetic order": "undecided"}, "caution": "Some of these results are doubtful; see the notes after them.", "values": {"magnetic order": "ferromagnetic"}, "vCPU_hours": 0.27, "longest_run": "Our DFT code, RPBE relaxation (6 atoms, 180 k-points, spin-polarised, 9 steps): 14 s on 4 vCPUs (AMD EPYC)"}], "GGAs with dispersion forces": [{"method": "BEEF-vdW, among collinear orders", "program": "VASP 6.6.1", "qualified_as": {"magnetic order": "undecided"}, "values": {"magnetic order": "ferromagnetic"}}, {"method": "optB86b-vdW, among collinear orders", "program": "VASP 6.6.1", "values": {"magnetic order": "antiferromagnetic"}}, {"method": "optB88-vdW, among collinear orders", "program": "VASP 6.6.1", "values": {"magnetic order": "antiferromagnetic"}}, {"method": "PBE+D3, among collinear orders", "program": "our DFT code", "values": {"magnetic order": "antiferromagnetic"}, "vCPU_hours": 0.23, "longest_run": "Our DFT code, PBE+D3 relaxation (6 atoms, 100 k-points, spin-polarised, 7 steps): 11 s on 4 vCPUs (AMD EPYC)"}, {"method": "rev-vdW-DF2, among collinear orders", "program": "VASP 6.6.1", "values": {"magnetic order": "antiferromagnetic"}}, {"method": "revPBE+D3, among collinear orders", "program": "our DFT code", "values": {"magnetic order": "antiferromagnetic"}, "vCPU_hours": 0.32, "longest_run": "Our DFT code, revPBE+D3 single point with band energies (12 atoms, 192 k-points, bands at 45 k-points, spin-polarised): 16 s on 16 vCPUs (Intel Xeon)"}, {"method": "rVV10, among collinear orders", "program": "VASP 6.6.1", "values": {"magnetic order": "antiferromagnetic"}}, {"method": "vdW-DF-cx, among collinear orders", "program": "VASP 6.6.1", "values": {"magnetic order": "antiferromagnetic"}}, {"method": "vdW-DF2, among collinear orders", "program": "VASP 6.6.1", "values": {"magnetic order": "antiferromagnetic"}}, {"method": "vdW-DF3-opt2, among collinear orders", "program": "VASP 6.6.1", "values": {"magnetic order": "antiferromagnetic"}}], "meta-GGAs": [{"method": "LAK, among collinear orders", "program": "VASP 6.6.1", "qualified_as": {"magnetic order": "undecided"}, "values": {"magnetic order": "ferromagnetic"}}, {"method": "MS2, among collinear orders", "program": "VASP 6.6.1", "values": {"magnetic order": "antiferromagnetic"}}, {"method": "revTPSS, among collinear orders", "program": "VASP 6.6.1", "caution": "Some of these results are doubtful; see the notes after them.", "values": {"magnetic order": "antiferromagnetic"}}, {"method": "r²SCAN+D3, among collinear orders", "program": "our DFT code", "qualified_as": {"magnetic order": "undecided"}, "values": {"magnetic order": "ferromagnetic"}, "vCPU_hours": 0.39, "longest_run": "Our DFT code, r²SCAN+D3 relaxation (24 atoms, 112 k-points, spin-polarised, 2 steps): 23 s on 16 vCPUs (Intel Xeon)"}, {"method": "r²SCAN+D4, among collinear orders", "program": "our DFT code", "qualified_as": {"magnetic order": "undecided"}, "values": {"magnetic order": "ferromagnetic"}, "vCPU_hours": 0.34, "longest_run": "Our DFT code, r²SCAN+D4 relaxation (24 atoms, 24 k-points, spin-polarised, 7 steps): 17 s on 16 vCPUs (AMD EPYC)"}, {"method": "r²SCAN+rVV10, among collinear orders", "program": "our DFT code", "qualified_as": {"magnetic order": "undecided"}, "values": {"magnetic order": "ferromagnetic"}, "vCPU_hours": 0.35, "longest_run": "Our DFT code, r²SCAN+rVV10 relaxation (6 atoms, 448 k-points, spin-polarised, 2 steps): 18 s on 16 vCPUs (Intel Xeon)"}, {"method": "r²SCAN, among collinear orders", "program": "our DFT code", "qualified_as": {"magnetic order": "undecided"}, "values": {"magnetic order": "ferromagnetic"}, "vCPU_hours": 0.36, "longest_run": "Our DFT code, r²SCAN single point with band energies (6 atoms, 448 k-points, bands at 108 k-points, spin-polarised): 21 s on 16 vCPUs (Intel Xeon)"}, {"method": "r²SCAN, among collinear orders", "program": "VASP 6.6.1", "qualified_as": {"magnetic order": "undecided"}, "values": {"magnetic order": "ferromagnetic"}}, {"method": "r²SCAN, among collinear orders", "program": "ABINIT 10.8.3", "qualified_as": {"magnetic order": "undecided"}, "caution": "Some of these results are doubtful; see the notes after them.", "values": {"magnetic order": "ferromagnetic"}, "notes_on_the_results": {"notes": ["By our own fit to the orders' energies, the couplings compete. So a non-collinear order, which this search leaves out, may be lower."]}}, {"method": "SCAN, among collinear orders", "program": "VASP 6.6.1", "qualified_as": {"magnetic order": "undecided"}, "values": {"magnetic order": "ferromagnetic"}}], "functionals with a Hubbard U": [{"method": "PBE+U, among collinear orders", "program": "our DFT code", "qualified_as": {"magnetic order": "undecided"}, "values": {"magnetic order": "ferromagnetic"}, "vCPU_hours": 0.37, "longest_run": "Our DFT code, PBE+U relaxation (24 atoms, 112 k-points, spin-polarised, 2 steps): 20 s on 16 vCPUs (AMD EPYC)"}, {"method": "r²SCAN+U+rVV10, among collinear orders", "program": "our DFT code", "qualified_as": {"magnetic order": "undecided"}, "values": {"magnetic order": "ferromagnetic"}, "vCPU_hours": 0.43, "longest_run": "Our DFT code, r²SCAN+U+rVV10 single point with band energies (6 atoms, 448 k-points, bands at 7 k-points, spin-polarised): 16 s on 4 vCPUs (AMD EPYC)"}], "hybrid functionals": [{"method": "B3LYP, among a few collinear orders from r²SCAN's search", "program": "our DFT code", "qualified_as": {"magnetic order": "undecided"}, "caution": "Some of these results are doubtful; see the notes after them.", "values": {"magnetic order": "ferromagnetic"}, "vCPU_hours": 2.8, "longest_run": "Our DFT code, B3LYP relaxation (12 atoms, 36 k-points, spin-polarised, 21 steps): 3.3 min on 16 vCPUs (AMD EPYC)"}, {"method": "HSE06+D3, among a few collinear orders from r²SCAN's search", "program": "our DFT code", "qualified_as": {"magnetic order": "undecided"}, "values": {"magnetic order": "ferromagnetic"}, "vCPU_hours": 1.4, "longest_run": "Our DFT code, HSE06+D3 single point (12 atoms, 36 k-points, spin-polarised): 59 s on 16 vCPUs (AMD EPYC)"}, {"method": "HSE06, among a few collinear orders from r²SCAN's search", "program": "our DFT code", "qualified_as": {"magnetic order": "undecided"}, "values": {"magnetic order": "ferromagnetic"}, "vCPU_hours": 1.8, "longest_run": "Our DFT code, HSE06 single point (12 atoms, 36 k-points, spin-polarised): 93 s on 16 vCPUs (AMD EPYC)"}, {"method": "HSEsol, among a few collinear orders from r²SCAN's search", "program": "our DFT code", "qualified_as": {"magnetic order": "undecided"}, "values": {"magnetic order": "ferromagnetic"}, "vCPU_hours": 4.8, "longest_run": "Our DFT code, HSEsol relaxation (12 atoms, 36 k-points, spin-polarised, 7 steps): 5.8 min on 16 vCPUs (AMD EPYC)"}, {"method": "PBE0, among a few collinear orders from r²SCAN's search", "program": "our DFT code", "qualified_as": {"magnetic order": "undecided"}, "values": {"magnetic order": "ferromagnetic"}, "vCPU_hours": 2.2, "longest_run": "Our DFT code, PBE0 single point (12 atoms, 36 k-points, spin-polarised): 95 s on 16 vCPUs (AMD EPYC)"}, {"method": "r²SCAN0, among a few collinear orders from r²SCAN's search", "program": "our DFT code", "qualified_as": {"magnetic order": "undecided"}, "values": {"magnetic order": "ferromagnetic"}, "vCPU_hours": 1.6, "longest_run": "Our DFT code, r²SCAN0 single point (12 atoms, 36 k-points, spin-polarised): 71 s on 16 vCPUs (AMD EPYC)"}, {"method": "r²SCANh, among a few collinear orders from r²SCAN's search", "program": "our DFT code", "qualified_as": {"magnetic order": "undecided"}, "values": {"magnetic order": "ferromagnetic"}, "vCPU_hours": 1.5, "longest_run": "Our DFT code, r²SCANh single point (6 atoms, 72 k-points, spin-polarised): 88 s on 16 vCPUs (AMD EPYC)"}]}, "without_a_value": [{"methods": ["AM05 in VASP"], "why": "It gave no result. The electrons did not reach self-consistency."}, {"methods": ["r²SCAN-L in VASP"], "why": "Our set-up doesn't run it."}, {"methods": ["OFR2 in VASP"], "why": "Our set-up doesn't run it."}], "notes_on_the_results": {"notes_on_several_methods": [{"methods": ["BLYP, among collinear orders", "revPBE, among collinear orders", "RPBE, among collinear orders", "revTPSS, among collinear orders", "B3LYP, among a few collinear orders from r²SCAN's search"], "note": "Its relaxation moved far from the starting structure, so its bonding may differ from the real crystal's."}, {"methods": ["BLYP, among collinear orders", "revPBE, among collinear orders", "RPBE, among collinear orders", "B3LYP, among a few collinear orders from r²SCAN's search"], "note": "Its layers, chains or molecules are all but unbound in this functional, so its volume probably depends on where the relaxation stopped."}]}}